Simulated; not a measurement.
{"formula": "Ba3MgSb2O9", "space_group": "P6_3/mmc", "property": "cell", "units": {"volume": "Å³ per atom", "a": "Å", "c": "Å"}, "notes": ["The measured volume is a single paper's, mostly at room temperature, and other papers' can differ from it by 1 or 2%.", "A calculated cell leaves out zero-point and thermal expansion, unless its method names them.", "The starting structure is a measured one from the Crystallography Open Database, with 30 atoms in the primitive cell.", "A method without structure_from relaxed the crystal itself. Its time sums all of its runs on this crystal, with any search of magnetic orders. A method with structure_from starts from that ground state, whose runs its time leaves out, and so does one with relaxed_again_from, which then relaxes the crystal by its own method. Runs on elements and free atoms, which many crystals share, are mostly left out too. Machines differ, so like runs' times can differ severalfold. K-points are counted before symmetry."], "measured": [{"quantity": "volume", "value": 14.21, "conditions": "at an unlisted temperature", "source": "Lufaso et al., Chemistry of Materials, 2005; COD 4000604"}, {"quantity": "a", "value": 5.844, "conditions": "at an unlisted temperature", "source": "Lufaso et al., Chemistry of Materials, 2005; COD 4000604"}, {"quantity": "c", "value": 14.409, "conditions": "at an unlisted temperature", "source": "Lufaso et al., Chemistry of Materials, 2005; COD 4000604"}], "calculated": {"the local density approximation": [{"method": "LDA", "program": "dft", "values": {"volume": 13.69, "a": 5.763, "c": 14.273}, "minus_measured": {"volume": -0.52, "a": -0.081, "c": -0.136}, "volume_above_measured_percent": -3.7, "vCPU_hours": 0.2, "longest_run": "LDA single point (30 atoms, 147 k-points): 45 s on 4 vCPUs (Intel Xeon)"}], "GGAs": [{"method": "BLYP", "program": "dft", "values": {"volume": 15.33, "a": 5.989, "c": 14.805}, "minus_measured": {"volume": 1.12, "a": 0.145, "c": 0.396}, "volume_above_measured_percent": 7.9, "vCPU_hours": 0.21, "longest_run": "BLYP single point (30 atoms, 32 k-points, spin-polarised): 46 s on 4 vCPUs (Intel Xeon)"}, {"method": "PBE", "program": "dft", "values": {"volume": 14.78, "a": 5.913, "c": 14.639}, "minus_measured": {"volume": 0.57, "a": 0.069, "c": 0.23}, "volume_above_measured_percent": 4.0, "vCPU_hours": 0.16, "longest_run": "PBE single point (30 atoms, 147 k-points): 45 s on 4 vCPUs (Intel Xeon)"}, {"method": "PBEsol", "program": "dft", "values": {"volume": 14.16, "a": 5.828, "c": 14.439}, "minus_measured": {"volume": -0.05, "a": -0.016, "c": 0.03}, "volume_above_measured_percent": -0.3, "vCPU_hours": 0.16, "longest_run": "PBEsol single point (30 atoms, 147 k-points): 43 s on 4 vCPUs (Intel Xeon)"}, {"method": "revPBE", "program": "dft", "values": {"volume": 15.17, "a": 5.966, "c": 14.766}, "minus_measured": {"volume": 0.96, "a": 0.122, "c": 0.357}, "volume_above_measured_percent": 6.8, "vCPU_hours": 0.28, "longest_run": "revPBE single point (30 atoms, 147 k-points): 43 s on 4 vCPUs (Intel Xeon)"}, {"method": "RPBE", "program": "dft", "values": {"volume": 15.31, "a": 5.985, "c": 14.81}, "minus_measured": {"volume": 1.1, "a": 0.141, "c": 0.401}, "volume_above_measured_percent": 7.8, "vCPU_hours": 0.2, "longest_run": "RPBE single point (30 atoms, 147 k-points): 45 s on 4 vCPUs (Intel Xeon)"}], "GGAs with dispersion forces": [{"method": "PBE+D3", "program": "dft", "values": {"volume": 14.4, "a": 5.863, "c": 14.511}, "minus_measured": {"volume": 0.19, "a": 0.019, "c": 0.102}, "volume_above_measured_percent": 1.3, "vCPU_hours": 0.21, "longest_run": "PBE+D3 single point (30 atoms, 32 k-points, spin-polarised): 46 s on 4 vCPUs (Intel Xeon)"}, {"method": "revPBE+D3", "program": "dft", "values": {"volume": 14.44, "a": 5.869, "c": 14.524}, "minus_measured": {"volume": 0.23, "a": 0.025, "c": 0.115}, "volume_above_measured_percent": 1.7, "vCPU_hours": 0.16, "longest_run": "revPBE+D3 single point (30 atoms, 32 k-points, spin-polarised): 47 s on 4 vCPUs (Intel Xeon)"}], "meta-GGAs": [{"method": "r²SCAN", "program": "dft", "values": {"volume": 14.33, "a": 5.859, "c": 14.459}, "minus_measured": {"volume": 0.12, "a": 0.015, "c": 0.05}, "volume_above_measured_percent": 0.9, "vCPU_hours": 0.27, "longest_run": "r²SCAN single point (30 atoms, 32 k-points, spin-polarised): 31 s on 4 vCPUs (Intel Xeon)"}, {"method": "r²SCAN+D3", "program": "dft", "values": {"volume": 14.15, "a": 5.834, "c": 14.404}, "minus_measured": {"volume": -0.06, "a": -0.01, "c": -0.005}, "volume_above_measured_percent": -0.4, "vCPU_hours": 0.22, "longest_run": "r²SCAN+D3 single point (30 atoms, 32 k-points, spin-polarised): 25 s on 4 vCPUs (AMD EPYC)"}, {"method": "r²SCAN+D4", "program": "dft", "values": {"volume": 14.21, "a": 5.842, "c": 14.422}, "minus_measured": {"volume": 0.0, "a": -0.002, "c": 0.013}, "volume_above_measured_percent": 0.0, "vCPU_hours": 0.29, "longest_run": "r²SCAN+D4 single point (30 atoms, 32 k-points, spin-polarised): 54 s on 4 vCPUs (Intel Xeon)"}, {"method": "r²SCAN+rVV10", "program": "dft", "values": {"volume": 14.15, "a": 5.833, "c": 14.401}, "minus_measured": {"volume": -0.06, "a": -0.011, "c": -0.008}, "volume_above_measured_percent": -0.4, "vCPU_hours": 0.32, "longest_run": "r²SCAN+rVV10 single point (30 atoms, 32 k-points, spin-polarised): 55 s on 4 vCPUs (Intel Xeon)"}], "hybrid functionals": [{"method": "B3LYP", "program": "dft", "values": {"volume": 14.77, "a": 5.919, "c": 14.607}, "minus_measured": {"volume": 0.56, "a": 0.075, "c": 0.198}, "volume_above_measured_percent": 4.0, "vCPU_hours": 1.1, "longest_run": "B3LYP relaxation (30 atoms, 18 k-points, 6 steps): 2.1 min on 16 vCPUs (Intel Xeon)"}, {"method": "HSE06", "program": "dft", "values": {"volume": 14.29, "a": 5.852, "c": 14.452}, "minus_measured": {"volume": 0.08, "a": 0.008, "c": 0.043}, "volume_above_measured_percent": 0.6, "vCPU_hours": 0.72, "longest_run": "HSE06 relaxation (30 atoms, 18 k-points, 5 steps): 50 s on 16 vCPUs (AMD EPYC)"}, {"method": "HSE06+D3", "program": "dft", "values": {"volume": 13.8, "a": 5.783, "c": 14.29}, "minus_measured": {"volume": -0.41, "a": -0.061, "c": -0.119}, "volume_above_measured_percent": -2.9, "vCPU_hours": 0.89, "longest_run": "HSE06 single point with band energies (30 atoms, 32 k-points, bands at 1 k-point): 76 s on 16 vCPUs (Intel Xeon)"}, {"method": "HSEsol", "program": "dft", "values": {"volume": 13.88, "a": 5.794, "c": 14.317}, "minus_measured": {"volume": -0.33, "a": -0.05, "c": -0.092}, "volume_above_measured_percent": -2.3, "vCPU_hours": 2.6, "longest_run": "HSEsol relaxation (30 atoms, 18 k-points, 6 steps): 6.8 min on 16 vCPUs (Intel Xeon)"}, {"method": "PBE0", "program": "dft", "values": {"volume": 14.27, "a": 5.85, "c": 14.447}, "minus_measured": {"volume": 0.06, "a": 0.006, "c": 0.038}, "volume_above_measured_percent": 0.5, "vCPU_hours": 1.6, "longest_run": "PBE0 relaxation (30 atoms, 18 k-points, 5 steps): 3.3 min on 16 vCPUs (Intel Xeon)"}, {"method": "r²SCAN0", "program": "dft", "values": {"volume": 14.06, "a": 5.825, "c": 14.351}, "minus_measured": {"volume": -0.15, "a": -0.019, "c": -0.058}, "volume_above_measured_percent": -1.0, "vCPU_hours": 0.86, "longest_run": "r²SCAN0 relaxation (30 atoms, 18 k-points, 7 steps): 1.7 min on 16 vCPUs (Intel Xeon)"}, {"method": "r²SCANh", "program": "dft", "values": {"volume": 14.22, "a": 5.845, "c": 14.416}, "minus_measured": {"volume": 0.01, "a": 0.001, "c": 0.007}, "volume_above_measured_percent": 0.1, "vCPU_hours": 1.3, "longest_run": "r²SCANh relaxation (30 atoms, 18 k-points, 6 steps): 2.0 min on 16 vCPUs (Intel Xeon)"}]}}